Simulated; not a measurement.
{"formula": "Mn2P2O7", "space_group": "C2/m", "property": "magnetic order and moments", "units": {}, "notes": ["A real order can be non-collinear, or repeat over a longer distance than any of the few arrangements that are calculated.", "A calculated order is given here only by its sort, so an antiferromagnetic one may have another pattern than the measured one.", "The starting structure is a calculated one from the Materials Project, with 11 atoms in the primitive cell.", "The ground states with a U are in r²SCAN+U (U = 1.7 eV on Mn) and PBE+U (U = 3.9 eV on Mn).", "Each ground state has the lowest of a few collinear magnetic orders, which needn't be the real crystal's.", "A method without structure_from relaxed the crystal itself. Its time sums all of its runs on this crystal, with any search of magnetic orders. A method with structure_from starts from that ground state, whose runs its time leaves out, and so does one with relaxed_again_from, which then relaxes the crystal by its own method. Runs on elements and free atoms, which many crystals share, are mostly left out too. Machines differ, so like runs' times can differ severalfold. K-points are counted before symmetry."], "caution": "Some of these results are doubtful; see the notes after them.", "measured": [{"quantity": "magnetic order", "value": "antiferromagnetic", "conditions": "by antiferromagnetic resonance, on single crystals, at low temperature", "source": "Fowlis and Stager, Canadian Journal of Physics, 1972"}], "calculated": {"the local density approximation": [{"method": "LDA, among collinear orders", "program": "dft", "values": {"magnetic order": "antiferromagnetic"}, "vCPU_hours": 0.37, "longest_run": "LDA single point with band energies (22 atoms, 180 k-points, bands at 89 k-points, spin-polarised): 24 s on 16 vCPUs (Intel Xeon)"}], "GGAs": [{"method": "BLYP, among collinear orders", "program": "dft", "values": {"magnetic order": "antiferromagnetic"}, "vCPU_hours": 0.47, "longest_run": "BLYP single point with band energies (22 atoms, 144 k-points, bands at 5 k-points, spin-polarised): 24 s on 16 vCPUs (Intel Xeon)"}, {"method": "PBE, among collinear orders", "program": "dft", "values": {"magnetic order": "antiferromagnetic"}, "vCPU_hours": 0.56, "longest_run": "PBE single point with band energies (22 atoms, 144 k-points, bands at 75 k-points, spin-polarised): 49 s on 16 vCPUs (Intel Xeon)"}, {"method": "PBEsol, among collinear orders", "program": "dft", "values": {"magnetic order": "antiferromagnetic"}, "vCPU_hours": 0.54, "longest_run": "PBEsol relaxation (22 atoms, 180 k-points, spin-polarised, 5 steps): 30 s on 16 vCPUs (Intel Xeon)"}, {"method": "revPBE, among collinear orders", "program": "dft", "values": {"magnetic order": "antiferromagnetic"}, "vCPU_hours": 0.37, "longest_run": "revPBE single point (11 atoms, 288 k-points, spin-polarised): 19 s on 4 vCPUs (Intel Xeon)"}, {"method": "RPBE, among collinear orders", "program": "dft", "values": {"magnetic order": "antiferromagnetic"}, "vCPU_hours": 0.37, "longest_run": "RPBE single point with band energies (22 atoms, 144 k-points, bands at 74 k-points, spin-polarised): 22 s on 16 vCPUs (Intel Xeon)"}], "GGAs with dispersion forces": [{"method": "PBE+D3, among collinear orders", "program": "dft", "caution": "Some of these results are doubtful; see the notes after them.", "values": {"magnetic order": "antiferromagnetic"}, "vCPU_hours": 0.47, "longest_run": "PBE+D3 single point with band energies (22 atoms, 180 k-points, bands at 75 k-points, spin-polarised): 27 s on 16 vCPUs (Intel Xeon)"}, {"method": "revPBE+D3, among collinear orders", "program": "dft", "caution": "Some of these results are doubtful; see the notes after them.", "values": {"magnetic order": "antiferromagnetic"}, "vCPU_hours": 0.43, "longest_run": "revPBE+D3 relaxation (22 atoms, 180 k-points, spin-polarised, 5 steps): 21 s on 16 vCPUs (Intel Xeon)"}], "meta-GGAs": [{"method": "r²SCAN+D3, among collinear orders", "program": "dft", "caution": "Some of these results are doubtful; see the notes after them.", "values": {"magnetic order": "antiferromagnetic"}, "vCPU_hours": 0.51, "longest_run": "r²SCAN+D3 single point with band energies (22 atoms, 162 k-points, bands at 38 k-points, spin-polarised): 23 s on 16 vCPUs (Intel Xeon)"}, {"method": "r²SCAN+D4, among collinear orders", "program": "dft", "values": {"magnetic order": "antiferromagnetic"}, "vCPU_hours": 0.5, "longest_run": "r²SCAN+D4 single point with band energies (22 atoms, 162 k-points, bands at 101 k-points, spin-polarised): 20 s on 16 vCPUs (AMD EPYC)"}, {"method": "r²SCAN+rVV10, among collinear orders", "program": "dft", "values": {"magnetic order": "antiferromagnetic"}, "vCPU_hours": 0.66, "longest_run": "r²SCAN+rVV10 single point with band energies (22 atoms, 162 k-points, bands at 38 k-points, spin-polarised): 34 s on 16 vCPUs (Intel Xeon)"}, {"method": "r²SCAN, among collinear orders", "program": "dft", "values": {"magnetic order": "antiferromagnetic"}, "vCPU_hours": 0.5, "longest_run": "r²SCAN single point with band energies (22 atoms, 162 k-points, bands at 101 k-points, spin-polarised): 21 s on 16 vCPUs (AMD EPYC)"}], "functionals with a Hubbard U": [{"method": "PBE+U, among collinear orders", "program": "dft", "values": {"magnetic order": "antiferromagnetic"}, "vCPU_hours": 0.41, "longest_run": "PBE+U single point (22 atoms, 144 k-points, spin-polarised): 24 s on 16 vCPUs (Intel Xeon)"}, {"method": "r²SCAN+U, among collinear orders", "program": "dft", "values": {"magnetic order": "antiferromagnetic"}, "vCPU_hours": 0.5, "longest_run": "r²SCAN+U single point with band energies (22 atoms, 162 k-points, bands at 101 k-points, spin-polarised): 28 s on 16 vCPUs (Intel Xeon)"}], "hybrid functionals": [{"method": "B3LYP, among a few collinear orders from r²SCAN's search", "program": "dft", "values": {"magnetic order": "antiferromagnetic"}, "vCPU_hours": 2.1, "longest_run": "B3LYP relaxation (22 atoms, 12 k-points, spin-polarised, 7 steps): 87 s on 16 vCPUs (Intel Xeon)"}, {"method": "HSE06+D3, among a few collinear orders from r²SCAN's search", "program": "dft", "caution": "Some of these results are doubtful; see the notes after them.", "values": {"magnetic order": "antiferromagnetic"}, "vCPU_hours": 1.8, "longest_run": "HSE06+D3 single point (22 atoms, 12 k-points, spin-polarised): 90 s on 16 vCPUs (Intel Xeon)"}, {"method": "HSE06, among a few collinear orders from r²SCAN's search", "program": "dft", "values": {"magnetic order": "antiferromagnetic"}, "vCPU_hours": 1.9, "longest_run": "HSE06 single point (22 atoms, 12 k-points, spin-polarised): 76 s on 16 vCPUs (AMD EPYC)"}, {"method": "HSEsol, among a few collinear orders from r²SCAN's search", "program": "dft", "values": {"magnetic order": "antiferromagnetic"}, "vCPU_hours": 4.8, "longest_run": "HSEsol relaxation (22 atoms, 12 k-points, spin-polarised, 5 steps): 5.7 min on 16 vCPUs (Intel Xeon)"}, {"method": "PBE0, among a few collinear orders from r²SCAN's search", "program": "dft", "values": {"magnetic order": "antiferromagnetic"}, "vCPU_hours": 2.3, "longest_run": "PBE0 single point (22 atoms, 12 k-points, spin-polarised): 1.9 min on 16 vCPUs (Intel Xeon)"}, {"method": "r²SCAN0, among a few collinear orders from r²SCAN's search", "program": "dft", "values": {"magnetic order": "antiferromagnetic"}, "vCPU_hours": 2.9, "longest_run": "r²SCAN0 relaxation (22 atoms, 12 k-points, spin-polarised, 6 steps): 2.8 min on 16 vCPUs (Intel Xeon)"}, {"method": "r²SCANh, among a few collinear orders from r²SCAN's search", "program": "dft", "values": {"magnetic order": "antiferromagnetic"}, "vCPU_hours": 2.2, "longest_run": "r²SCANh single point (22 atoms, 12 k-points, spin-polarised): 2.5 min on 16 vCPUs (Intel Xeon)"}]}, "notes_on_the_results": {"notes_on_several_methods": [{"methods": ["PBE+D3, among collinear orders", "revPBE+D3, among collinear orders", "r²SCAN+D3, among collinear orders", "HSE06+D3, among a few collinear orders from r²SCAN's search"], "note": "D3's coefficients change steeply with this crystal's size, which may have given it a false cell, energy, modulus or magnetic order."}]}}